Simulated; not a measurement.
{"formula": "UO2", "space_group": "Fm-3m", "property": "heat capacity and entropy", "units": {"heat capacity": "J/(K·mol of atoms)", "standard entropy": "J/(K·mol of atoms)"}, "notes": ["A measured heat capacity is at constant pressure, and so tends to lie above one at constant volume. It also includes any share of the spins and of the conduction electrons.", "A measured entropy includes any share of the spins and of the conduction electrons, and what expansion adds, which a value at a fixed volume leaves out.", "The starting structure is a measured one from the Crystallography Open Database, with 3 atoms in the primitive cell.", "Each ground state has the lowest of a few collinear magnetic orders, which needn't be the real crystal's.", "A method without structure_from relaxed the crystal itself. Its time sums all of its runs on this crystal, with any search of magnetic orders. A method with structure_from starts from that ground state, whose runs its time leaves out, and so does one with relaxed_again_from, which then relaxes the crystal by its own method. Runs on elements and free atoms, which many crystals share, are mostly left out too. Machines differ, so like runs' times can differ severalfold. K-points are counted before symmetry."], "measured": [{"quantity": "heat capacity", "value": 21.2, "conditions": "at 298.15 K", "source": "quoted by the CRC Handbook of Chemistry and Physics, 2000"}, {"quantity": "standard entropy", "value": 25.67, "conditions": "at 298.15 K", "source": "quoted by the CRC Handbook of Chemistry and Physics, 2000"}], "calculated": {"learned potentials": [{"method": "PET-OMat, quasi-harmonic to first order, at constant pressure, on a structure that the potential relaxed and DFT didn't, at 300 K", "program": "the learned potential PET-OMat", "relaxed_again_from": "r²SCAN+U", "calculation": "quasi-harmonic phonons in a learned potential", "values": {"heat capacity": 21.6}, "minus_measured": {"heat capacity": 0.4}, "vCPU_hours": 0.038, "longest_run": "The learned potential PET-OMat, relaxation, and quasi-harmonic phonons in supercells (3-atom unit cell): 26 s on 4 vCPUs (AMD EPYC)"}], "functionals with a Hubbard U": [{"method": "r²SCAN+U, quasi-harmonic to first order, at constant pressure, with the electrons' part, if any, at 300 K", "program": "The DFT code; the learned potential PET-OMat", "structure_from": "r²SCAN+U", "calculation": "quasi-harmonic phonons", "magnetic_order_of_its_ground_state": "antiferromagnetic", "notes": ["Learned potentials only chose its wavevectors and screened its stability."], "values": {"heat capacity": 21.0}, "minus_measured": {"heat capacity": -0.2}, "vCPU_hours": 9.6, "longest_run": "r²SCAN+U single point (12 atoms, 128 k-points, spin-polarised): 4.0 min on 16 vCPUs (AMD EPYC)"}]}, "without_a_value": [{"methods": ["quasi-harmonic phonons (functional: PBEsol)"], "why": "It ran, and gave no value of this that we count. Its report says: The expansion isn't settled, since that state's volume is 8% smaller than the ground state's, so its expansion would be another crystal's."}, {"methods": ["quasi-harmonic phonons in a learned potential (potential: PET-MAD)"]}, {"methods": ["quasi-harmonic phonons in a learned potential (potential: PET-OMAD)"]}], "notes_on_the_results": {"notes": ["The ground states with a U are in r²SCAN+U (U = 1 eV on uranium)."]}}